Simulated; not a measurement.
{"formula": "LaS", "space_group": "Fm-3m", "property": "cell", "units": {"volume": "Å³ per atom", "a": "Å"}, "notes": ["The measured volume is a single paper's, mostly at room temperature, and other papers' can differ from it by 1 or 2%.", "A calculated cell leaves out zero-point and thermal expansion, unless its method names them.", "The starting structure is a measured one from the Crystallography Open Database, with 2 atoms in the primitive cell.", "A method without structure_from relaxed the crystal itself. Its time sums all of its runs on this crystal, with any search of magnetic orders. A method with structure_from starts from that ground state, whose runs its time leaves out, and so does one with relaxed_again_from, which then relaxes the crystal by its own method. Runs on elements and free atoms, which many crystals share, are mostly left out too. Machines differ, so like runs' times can differ severalfold. K-points are counted before symmetry."], "measured": [{"quantity": "volume", "value": 25.08, "conditions": "at an unlisted temperature", "source": "High Temperature Science 2, 398, 1970; COD 1539531"}, {"quantity": "a", "value": 5.854, "conditions": "at an unlisted temperature", "source": "High Temperature Science 2, 398, 1970; COD 1539531"}], "calculated": {"learned potentials": [{"method": "MACE-MPA-0 (a learned potential that was trained on PBE), at its own relaxed structure and not DFT's", "program": "UPET 0.3.1; MACE 0.3.16; ASE 3.30", "calculation": "a look by learned potentials", "values": {"volume": 25.38}, "minus_measured": {"volume": 0.3}, "vCPU_hours": 0.4, "longest_run": "The learned potentials MACE-MPA-0, PET-MAD, PET-OMat and PET-OMATPES, relaxation in each (32 atoms): 1.9 min on 4 vCPUs (AMD EPYC)", "time_is_shared_with": ["PET-MAD", "PET-OMATPES", "PET-OMat"]}, {"method": "PET-MAD (a learned potential that was trained on r²SCAN), at its own relaxed structure and not DFT's", "program": "UPET 0.3.1; MACE 0.3.16; ASE 3.30", "calculation": "a look by learned potentials", "values": {"volume": 25.6}, "minus_measured": {"volume": 0.52}, "vCPU_hours": 0.4, "longest_run": "The learned potentials MACE-MPA-0, PET-MAD, PET-OMat and PET-OMATPES, relaxation in each (32 atoms): 1.9 min on 4 vCPUs (AMD EPYC)", "time_is_shared_with": ["PET-OMATPES", "PET-OMat", "MACE-MPA-0"]}, {"method": "PET-OMat (a learned potential that was trained on PBE), at its own relaxed structure and not DFT's", "program": "UPET 0.3.1; MACE 0.3.16; ASE 3.30", "calculation": "a look by learned potentials", "values": {"volume": 25.39}, "minus_measured": {"volume": 0.31}, "vCPU_hours": 0.4, "longest_run": "The learned potentials MACE-MPA-0, PET-MAD, PET-OMat and PET-OMATPES, relaxation in each (32 atoms): 1.9 min on 4 vCPUs (AMD EPYC)", "time_is_shared_with": ["PET-MAD", "PET-OMATPES", "MACE-MPA-0"]}, {"method": "PET-OMATPES (a learned potential that was trained on r²SCAN), at its own relaxed structure and not DFT's", "program": "UPET 0.3.1; MACE 0.3.16; ASE 3.30", "calculation": "a look by learned potentials", "values": {"volume": 25.44}, "minus_measured": {"volume": 0.36}, "vCPU_hours": 0.4, "longest_run": "The learned potentials MACE-MPA-0, PET-MAD, PET-OMat and PET-OMATPES, relaxation in each (32 atoms): 1.9 min on 4 vCPUs (AMD EPYC)", "time_is_shared_with": ["PET-MAD", "PET-OMat", "MACE-MPA-0"]}], "the local density approximation": [{"method": "LDA", "program": "our DFT code", "values": {"volume": 23.98, "a": 5.768}, "minus_measured": {"volume": -1.1, "a": -0.086}, "volume_above_measured_percent": -4.4, "vCPU_hours": 0.044, "longest_run": "Our DFT code, LDA relaxation (2 atoms, 16×16×16 k-mesh, 4 steps): 16 s on 4 vCPUs (Intel Xeon)"}], "GGAs": [{"method": "AM05", "program": "VASP 6.6.1", "values": {"volume": 24.5, "a": 5.809}, "minus_measured": {"volume": -0.58, "a": -0.045}, "volume_above_measured_percent": -2.3}, {"method": "BLYP", "program": "our DFT code", "values": {"volume": 26.88, "a": 5.991}, "minus_measured": {"volume": 1.8, "a": 0.137}, "volume_above_measured_percent": 7.2, "vCPU_hours": 0.033, "longest_run": "Our DFT code, BLYP relaxation (2 atoms, 12×12×12 k-mesh, 5 steps): 13 s on 4 vCPUs (Intel Xeon)"}, {"method": "PBE", "program": "VASP 6.6.1", "values": {"volume": 25.44, "a": 5.882}, "minus_measured": {"volume": 0.36, "a": 0.028}, "volume_above_measured_percent": 1.4}, {"method": "PBE", "program": "our DFT code", "values": {"volume": 25.44, "a": 5.882}, "minus_measured": {"volume": 0.36, "a": 0.028}, "volume_above_measured_percent": 1.4, "vCPU_hours": 0.024, "longest_run": "Our DFT code, PBE single point (2 atoms, 6×6×6 k-mesh, spin-polarised): 5 s on 4 vCPUs (Intel Xeon)"}, {"method": "PBEsol", "program": "our DFT code", "values": {"volume": 24.45, "a": 5.805}, "minus_measured": {"volume": -0.63, "a": -0.049}, "volume_above_measured_percent": -2.5, "vCPU_hours": 0.034, "longest_run": "Our DFT code, PBEsol relaxation (2 atoms, 16×16×16 k-mesh, 4 steps): 17 s on 4 vCPUs (Intel Xeon)"}, {"method": "PBEsol", "program": "VASP 6.6.1", "values": {"volume": 24.45, "a": 5.804}, "minus_measured": {"volume": -0.63, "a": -0.05}, "volume_above_measured_percent": -2.5}, {"method": "revPBE", "program": "our DFT code", "values": {"volume": 25.88, "a": 5.916}, "minus_measured": {"volume": 0.8, "a": 0.062}, "volume_above_measured_percent": 3.2, "vCPU_hours": 0.024, "longest_run": "Our DFT code, revPBE relaxation (2 atoms, 16×16×16 k-mesh, 4 steps): 6 s on 4 vCPUs (Intel Xeon)"}, {"method": "RPBE", "program": "our DFT code", "values": {"volume": 26.06, "a": 5.929}, "minus_measured": {"volume": 0.98, "a": 0.075}, "volume_above_measured_percent": 3.9, "vCPU_hours": 0.023, "longest_run": "Our DFT code, RPBE relaxation (2 atoms, 12×12×12 k-mesh, 5 steps): 5 s on 4 vCPUs (Intel Xeon)"}, {"method": "PBEsol, at 300 K with vibrations, on the crystal relaxed again in that", "program": "Our DFT code; the learned potential PET-MAD; the learned potential PET-OMat", "relaxed_again_from": "r²SCAN+rVV10", "calculation": "quasi-harmonic phonons", "notes": ["Learned potentials only chose its wavevectors and screened its stability."], "values": {"volume": 24.69}, "details": {"volume": "and 24.45 without them"}, "minus_measured": {"volume": -0.39}, "vCPU_hours": 0.42, "longest_run": "Our DFT code, PBEsol single point (8 atoms, 160 k-points): 37 s on 4 vCPUs (Intel Xeon)"}], "GGAs with dispersion forces": [{"method": "BEEF-vdW", "program": "VASP 6.6.1", "values": {"volume": 25.78, "a": 5.908}, "minus_measured": {"volume": 0.7, "a": 0.054}, "volume_above_measured_percent": 2.8}, {"method": "optB86b-vdW", "program": "VASP 6.6.1", "values": {"volume": 24.96, "a": 5.845}, "minus_measured": {"volume": -0.12, "a": -0.009}, "volume_above_measured_percent": -0.5}, {"method": "optB88-vdW", "program": "VASP 6.6.1", "values": {"volume": 25.41, "a": 5.88}, "minus_measured": {"volume": 0.33, "a": 0.026}, "volume_above_measured_percent": 1.3}, {"method": "PBE+D3", "program": "our DFT code", "values": {"volume": 24.61, "a": 5.818}, "minus_measured": {"volume": -0.47, "a": -0.036}, "volume_above_measured_percent": -1.9, "vCPU_hours": 0.036, "longest_run": "Our DFT code, PBE+D3 relaxation (2 atoms, 16×16×16 k-mesh, 4 steps): 16 s on 4 vCPUs (Intel Xeon)"}, {"method": "rev-vdW-DF2", "program": "VASP 6.6.1", "values": {"volume": 25.02, "a": 5.85}, "minus_measured": {"volume": -0.06, "a": -0.004}, "volume_above_measured_percent": -0.2}, {"method": "revPBE+D3", "program": "our DFT code", "values": {"volume": 24.3, "a": 5.793}, "minus_measured": {"volume": -0.78, "a": -0.061}, "volume_above_measured_percent": -3.1, "vCPU_hours": 0.03, "longest_run": "Our DFT code, revPBE+D3 relaxation (2 atoms, 12×12×12 k-mesh, 6 steps): 14 s on 4 vCPUs (Intel Xeon)"}, {"method": "rVV10", "program": "VASP 6.6.1", "values": {"volume": 26.01, "a": 5.926}, "minus_measured": {"volume": 0.93, "a": 0.072}, "volume_above_measured_percent": 3.7}, {"method": "vdW-DF-cx", "program": "VASP 6.6.1", "values": {"volume": 24.63, "a": 5.819}, "minus_measured": {"volume": -0.45, "a": -0.035}, "volume_above_measured_percent": -1.8}, {"method": "vdW-DF2", "program": "VASP 6.6.1", "values": {"volume": 27.52, "a": 6.038}, "minus_measured": {"volume": 2.44, "a": 0.184}, "volume_above_measured_percent": 9.7}, {"method": "vdW-DF3-opt2", "program": "VASP 6.6.1", "values": {"volume": 24.91, "a": 5.841}, "minus_measured": {"volume": -0.17, "a": -0.013}, "volume_above_measured_percent": -0.6}], "meta-GGAs": [{"method": "LAK", "program": "VASP 6.6.1", "values": {"volume": 26.57, "a": 5.968}, "minus_measured": {"volume": 1.49, "a": 0.114}, "volume_above_measured_percent": 6.0}, {"method": "MS2", "program": "VASP 6.6.1", "values": {"volume": 25.05, "a": 5.852}, "minus_measured": {"volume": -0.03, "a": -0.002}, "volume_above_measured_percent": -0.1}, {"method": "revTPSS", "program": "VASP 6.6.1", "values": {"volume": 25.19, "a": 5.863}, "minus_measured": {"volume": 0.11, "a": 0.009}, "volume_above_measured_percent": 0.4}, {"method": "r²SCAN", "program": "our DFT code", "values": {"volume": 25.52, "a": 5.888}, "minus_measured": {"volume": 0.44, "a": 0.034}, "volume_above_measured_percent": 1.8, "vCPU_hours": 0.037, "longest_run": "Our DFT code, r²SCAN single point (2 atoms, 10×10×10 k-mesh, spin-polarised, light settings): 9 s on 4 vCPUs (Intel Xeon)"}, {"method": "r²SCAN", "program": "VASP 6.6.1", "values": {"volume": 25.5, "a": 5.887}, "minus_measured": {"volume": 0.42, "a": 0.033}, "volume_above_measured_percent": 1.7}, {"method": "r²SCAN", "program": "ABINIT 10.8.3", "values": {"volume": 25.61, "a": 5.895}, "minus_measured": {"volume": 0.53, "a": 0.041}, "volume_above_measured_percent": 2.1}, {"method": "r²SCAN+D3", "program": "our DFT code", "values": {"volume": 25.14, "a": 5.859}, "minus_measured": {"volume": 0.06, "a": 0.005}, "volume_above_measured_percent": 0.3, "vCPU_hours": 0.029, "longest_run": "Our DFT code, r²SCAN+D3 relaxation (2 atoms, 12×12×12 k-mesh, 5 steps): 7 s on 4 vCPUs (Intel Xeon)"}, {"method": "r²SCAN+D4", "program": "our DFT code", "values": {"volume": 25.29, "a": 5.87}, "minus_measured": {"volume": 0.21, "a": 0.016}, "volume_above_measured_percent": 0.8, "vCPU_hours": 0.033, "longest_run": "Our DFT code, r²SCAN+D4 relaxation (2 atoms, 16×16×16 k-mesh, 4 steps): 9 s on 4 vCPUs (Intel Xeon)"}, {"method": "r²SCAN+rVV10", "program": "our DFT code", "values": {"volume": 25.23, "a": 5.866}, "minus_measured": {"volume": 0.15, "a": 0.012}, "volume_above_measured_percent": 0.6, "vCPU_hours": 0.051, "longest_run": "Our DFT code, r²SCAN+rVV10 single point (2 atoms, 10×10×10 k-mesh, spin-polarised, light settings): 12 s on 4 vCPUs (Intel Xeon)"}, {"method": "SCAN", "program": "VASP 6.6.1", "values": {"volume": 25.39, "a": 5.879}, "minus_measured": {"volume": 0.31, "a": 0.025}, "volume_above_measured_percent": 1.3}, {"method": "r²SCAN+rVV10, at 300 K with vibrations", "program": "Our DFT code; the learned potential PET-MAD; the learned potential PET-OMat", "structure_from": "r²SCAN+rVV10", "calculation": "quasi-harmonic phonons", "notes": ["Learned potentials only chose its wavevectors and screened its stability."], "values": {"volume": 25.48}, "details": {"volume": "and 25.23 without them"}, "minus_measured": {"volume": 0.4}, "vCPU_hours": 2.6, "longest_run": "Our DFT code, r²SCAN+rVV10 single point (8 atoms, 128 k-points): 3.2 min on 4 vCPUs (Intel Xeon)"}], "hybrid functionals": [{"method": "B3LYP", "program": "our DFT code", "values": {"volume": 26.31, "a": 5.949}, "minus_measured": {"volume": 1.23, "a": 0.095}, "volume_above_measured_percent": 4.9, "vCPU_hours": 0.89, "longest_run": "Our DFT code, B3LYP relaxation (2 atoms, 1,024 k-points, 5 steps): 3.0 min on 16 vCPUs (Intel Xeon)"}, {"method": "HSE06", "program": "our DFT code", "values": {"volume": 25.15, "a": 5.859}, "minus_measured": {"volume": 0.07, "a": 0.005}, "volume_above_measured_percent": 0.3, "vCPU_hours": 1.3, "longest_run": "Our DFT code, HSE06 relaxation (2 atoms, 1,024 k-points, 4 steps): 4.4 min on 16 vCPUs (Intel Xeon)"}, {"method": "HSE06+D3", "program": "our DFT code", "values": {"volume": 24.02, "a": 5.771}, "minus_measured": {"volume": -1.06, "a": -0.083}, "volume_above_measured_percent": -4.2, "vCPU_hours": 1.4, "longest_run": "Our DFT code, HSE06+D3 relaxation (2 atoms, 1,024 k-points, 5 steps): 4.8 min on 16 vCPUs (Intel Xeon)"}, {"method": "HSEsol", "program": "our DFT code", "values": {"volume": 24.54, "a": 5.812}, "minus_measured": {"volume": -0.54, "a": -0.042}, "volume_above_measured_percent": -2.1, "vCPU_hours": 1.6, "longest_run": "Our DFT code, HSEsol relaxation (2 atoms, 1,024 k-points, 5 steps): 5.6 min on 16 vCPUs (Intel Xeon)"}, {"method": "PBE0", "program": "our DFT code", "values": {"volume": 25.14, "a": 5.859}, "minus_measured": {"volume": 0.06, "a": 0.005}, "volume_above_measured_percent": 0.3, "vCPU_hours": 1.3, "longest_run": "Our DFT code, PBE0 relaxation (2 atoms, 1,024 k-points, 4 steps): 4.6 min on 16 vCPUs (Intel Xeon)"}, {"method": "r²SCAN0", "program": "our DFT code", "values": {"volume": 25.31, "a": 5.872}, "minus_measured": {"volume": 0.23, "a": 0.018}, "volume_above_measured_percent": 0.9, "vCPU_hours": 0.8, "longest_run": "Our DFT code, r²SCAN0 relaxation (2 atoms, 1,024 k-points, 4 steps): 2.6 min on 16 vCPUs (Intel Xeon)"}, {"method": "r²SCANh", "program": "our DFT code", "values": {"volume": 25.43, "a": 5.881}, "minus_measured": {"volume": 0.35, "a": 0.027}, "volume_above_measured_percent": 1.4, "vCPU_hours": 1.3, "longest_run": "Our DFT code, r²SCANh relaxation (2 atoms, 1,024 k-points, 4 steps): 4.6 min on 16 vCPUs (Intel Xeon)"}]}, "without_a_value": [{"methods": ["HSE06 in VASP"], "why": "It gave no result. The electrons did not reach self-consistency."}, {"methods": ["r²SCAN-L in VASP"], "why": "Our set-up doesn't run it."}, {"methods": ["OFR2 in VASP"], "why": "Our set-up doesn't run it."}, {"methods": ["AFQMC on the volume"], "why": "Our set-up doesn't run it: AFQMC isn't set up for La, for want of an atomic dataset with which its Hartree–Fock and RPA parts are known to be sound."}]}